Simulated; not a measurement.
{"formula": "FeCO3", "space_group": "R-3c", "property": "cell", "units": {"volume": "Å³ per atom", "a": "Å", "c": "Å"}, "notes": ["The measured volume is a single paper's, mostly at room temperature, and other papers' can differ from it by 1 or 2%.", "A calculated cell leaves out zero-point and thermal expansion, unless its method names them.", "The starting structure is a measured one from the Crystallography Open Database, with 10 atoms in the primitive cell.", "The ground states with a U are in PBE+U (U = 3.5 eV on Fe) and r²SCAN+U (U = 2.5 eV on Fe).", "Each ground state has the lowest of a few collinear magnetic orders, which needn't be the real crystal's.", "A method without structure_from relaxed the crystal itself. Its time sums all of its runs on this crystal, with any search of magnetic orders. A method with structure_from starts from that ground state, whose runs its time leaves out, and so does one with relaxed_again_from, which then relaxes the crystal by its own method. Runs on elements and free atoms, which many crystals share, are mostly left out too. Machines differ, so like runs' times can differ severalfold. K-points are counted before symmetry."], "caution": "Some of these results are doubtful; see the notes after them.", "measured": [{"quantity": "volume", "value": 9.76, "conditions": "at an unlisted temperature", "source": "Elliot, Acta Crystallographica B, 2010; COD 2104746"}, {"quantity": "a", "value": 4.687, "conditions": "at an unlisted temperature", "source": "Elliot, Acta Crystallographica B, 2010; COD 2104746"}, {"quantity": "c", "value": 15.383, "conditions": "at an unlisted temperature", "source": "Elliot, Acta Crystallographica B, 2010; COD 2104746"}], "calculated": {"learned potentials": [{"method": "PET-OMATPES (a learned potential that was trained on r²SCAN), at its own relaxed structure and not DFT's", "program": "UPET 0.3.1; MACE 0.3.16; ASE 3.30", "calculation": "a look by learned potentials", "values": {"volume": 9.58}, "minus_measured": {"volume": -0.18}, "vCPU_hours": 0.46, "longest_run": "The learned potentials MACE-MPA-0, PET-MAD, PET-OMat and PET-OMATPES, relaxation in each (8 atoms): 48 s on 4 vCPUs (AMD EPYC)"}], "the local density approximation": [{"method": "LDA", "program": "our DFT code", "notes": ["The ground state's runs didn't search the filling of the open d or f shell, so a state of lower energy, perhaps with a gap, may have been missed."], "values": {"volume": 8.89, "a": 4.621, "c": 14.424}, "minus_measured": {"volume": -0.87, "a": -0.066, "c": -0.959}, "volume_above_measured_percent": -8.9, "magnetic_order": "antiferromagnetic, undecided", "vCPU_hours": 1.1, "longest_run": "Our DFT code, LDA relaxation (20 atoms, 224 k-points, spin-polarised, 7 steps): 55 s on 16 vCPUs (AMD EPYC)"}], "GGAs": [{"method": "AM05", "program": "VASP 6.6.1", "notes": ["The ground state's runs didn't search the filling of the open d or f shell, so a state of lower energy, perhaps with a gap, may have been missed."], "values": {"volume": 9.47, "a": 4.679, "c": 14.992}, "minus_measured": {"volume": -0.29, "a": -0.008, "c": -0.391}, "volume_above_measured_percent": -2.9, "magnetic_order": "ferromagnetic, undecided"}, {"method": "BLYP", "program": "our DFT code", "values": {"volume": 10.31, "a": 4.763, "c": 15.744}, "minus_measured": {"volume": 0.55, "a": 0.076, "c": 0.361}, "volume_above_measured_percent": 5.7, "magnetic_order": "antiferromagnetic", "vCPU_hours": 4.1, "longest_run": "Our DFT code, BLYP single point (20 atoms, 216 k-points, spin-polarised): 3.2 min on 16 vCPUs (Intel Xeon)"}, {"method": "PBE", "program": "VASP 6.6.1", "values": {"volume": 9.93, "a": 4.715, "c": 15.469}, "minus_measured": {"volume": 0.17, "a": 0.028, "c": 0.086}, "volume_above_measured_percent": 1.8, "magnetic_order": "antiferromagnetic, undecided"}, {"method": "PBE", "program": "our DFT code", "values": {"volume": 9.94, "a": 4.717, "c": 15.473}, "minus_measured": {"volume": 0.18, "a": 0.03, "c": 0.09}, "volume_above_measured_percent": 1.9, "magnetic_order": "antiferromagnetic", "vCPU_hours": 13, "longest_run": "Our DFT code, PBE relaxation (10 atoms, 972 k-points, spin-polarised, 12 steps): 17 min on 16 vCPUs (AMD EPYC)"}, {"method": "PBEsol", "program": "our DFT code", "values": {"volume": 9.39, "a": 4.663, "c": 14.964}, "minus_measured": {"volume": -0.37, "a": -0.024, "c": -0.419}, "volume_above_measured_percent": -3.7, "magnetic_order": "antiferromagnetic", "vCPU_hours": 2.3, "longest_run": "Our DFT code, PBEsol single point (20 atoms, 100 k-points, spin-polarised, light settings): 2.2 min on 4 vCPUs (AMD EPYC)"}, {"method": "PBEsol", "program": "VASP 6.6.1", "values": {"volume": 9.4, "a": 4.658, "c": 15.009}, "minus_measured": {"volume": -0.36, "a": -0.029, "c": -0.374}, "volume_above_measured_percent": -3.6, "magnetic_order": "antiferromagnetic"}, {"method": "revPBE", "program": "our DFT code", "values": {"volume": 10.36, "a": 4.762, "c": 15.821}, "minus_measured": {"volume": 0.6, "a": 0.075, "c": 0.438}, "volume_above_measured_percent": 6.2, "magnetic_order": "antiferromagnetic", "vCPU_hours": 4.0, "longest_run": "Our DFT code, revPBE relaxation (10 atoms, 180 k-points, spin-polarised, 18 steps): 3.9 min on 16 vCPUs (AMD EPYC)"}, {"method": "RPBE", "program": "our DFT code", "values": {"volume": 10.5, "a": 4.779, "c": 15.931}, "minus_measured": {"volume": 0.74, "a": 0.092, "c": 0.548}, "volume_above_measured_percent": 7.7, "magnetic_order": "antiferromagnetic", "vCPU_hours": 3.3, "longest_run": "Our DFT code, RPBE relaxation (10 atoms, 180 k-points, spin-polarised, 18 steps): 6.2 min on 16 vCPUs (AMD EPYC)"}, {"method": "PBEsol, at 300 K with vibrations, on the crystal relaxed again in that", "program": "Our DFT code; the learned potential PET-OMat", "relaxed_again_from": "r²SCAN+U", "calculation": "quasi-harmonic phonons", "magnetic_order_of_its_ground_state": "antiferromagnetic", "notes": ["Learned potentials only chose its wavevectors and screened its stability."], "values": {"volume": 9.53}, "details": {"volume": "and 9.39 without them"}, "minus_measured": {"volume": -0.23}, "vCPU_hours": 16, "longest_run": "Our DFT code, PBEsol single point (20 atoms, 336 k-points, spin-polarised): 4.2 min on 16 vCPUs (Intel Xeon)"}], "GGAs with dispersion forces": [{"method": "BEEF-vdW", "program": "VASP 6.6.1", "values": {"volume": 10.22, "a": 4.75, "c": 15.683}, "minus_measured": {"volume": 0.46, "a": 0.063, "c": 0.3}, "volume_above_measured_percent": 4.7, "magnetic_order": "antiferromagnetic"}, {"method": "optB86b-vdW", "program": "VASP 6.6.1", "values": {"volume": 9.59, "a": 4.688, "c": 15.124}, "minus_measured": {"volume": -0.17, "a": 0.001, "c": -0.259}, "volume_above_measured_percent": -1.7, "magnetic_order": "antiferromagnetic"}, {"method": "optB88-vdW", "program": "VASP 6.6.1", "values": {"volume": 9.7, "a": 4.702, "c": 15.204}, "minus_measured": {"volume": -0.06, "a": 0.015, "c": -0.179}, "volume_above_measured_percent": -0.5, "magnetic_order": "antiferromagnetic, undecided"}, {"method": "PBE+D3", "program": "our DFT code", "caution": "Some of these results are doubtful; see the notes after them.", "values": {"volume": 9.69, "a": 4.694, "c": 15.231}, "minus_measured": {"volume": -0.07, "a": 0.007, "c": -0.152}, "volume_above_measured_percent": -0.7, "magnetic_order": "antiferromagnetic", "vCPU_hours": 9.6, "longest_run": "Our DFT code, PBE+D3 relaxation (10 atoms, 972 k-points, spin-polarised, 8 steps): 12 min on 16 vCPUs (AMD EPYC)"}, {"method": "rev-vdW-DF2", "program": "VASP 6.6.1", "values": {"volume": 9.6, "a": 4.689, "c": 15.131}, "minus_measured": {"volume": -0.16, "a": 0.002, "c": -0.252}, "volume_above_measured_percent": -1.6, "magnetic_order": "antiferromagnetic"}, {"method": "revPBE+D3", "program": "our DFT code", "caution": "Some of these results are doubtful; see the notes after them.", "values": {"volume": 9.77, "a": 4.712, "c": 15.241}, "minus_measured": {"volume": 0.01, "a": 0.025, "c": -0.142}, "volume_above_measured_percent": 0.1, "magnetic_order": "antiferromagnetic", "vCPU_hours": 5.9, "longest_run": "Our DFT code, revPBE+D3 relaxation (10 atoms, 972 k-points, spin-polarised, 14 steps): 10 min on 16 vCPUs (AMD EPYC)"}, {"method": "rVV10", "program": "VASP 6.6.1", "values": {"volume": 9.86, "a": 4.725, "c": 15.304}, "minus_measured": {"volume": 0.1, "a": 0.038, "c": -0.079}, "volume_above_measured_percent": 1.1, "magnetic_order": "antiferromagnetic, undecided"}, {"method": "vdW-DF-cx", "program": "VASP 6.6.1", "values": {"volume": 9.5, "a": 4.676, "c": 15.047}, "minus_measured": {"volume": -0.26, "a": -0.011, "c": -0.336}, "volume_above_measured_percent": -2.7, "magnetic_order": "antiferromagnetic"}, {"method": "vdW-DF2", "program": "VASP 6.6.1", "values": {"volume": 10.38, "a": 4.788, "c": 15.684}, "minus_measured": {"volume": 0.62, "a": 0.101, "c": 0.301}, "volume_above_measured_percent": 6.4, "magnetic_order": "antiferromagnetic, undecided"}, {"method": "vdW-DF3-opt2", "program": "VASP 6.6.1", "values": {"volume": 9.53, "a": 4.682, "c": 15.065}, "minus_measured": {"volume": -0.23, "a": -0.005, "c": -0.318}, "volume_above_measured_percent": -2.3, "magnetic_order": "antiferromagnetic"}], "meta-GGAs": [{"method": "LAK", "program": "VASP 6.6.1", "values": {"volume": 9.92, "a": 4.715, "c": 15.449}, "minus_measured": {"volume": 0.16, "a": 0.028, "c": 0.066}, "volume_above_measured_percent": 1.6, "magnetic_order": "antiferromagnetic"}, {"method": "MS2", "program": "VASP 6.6.1", "values": {"volume": 8.31, "a": 4.515, "c": 14.126}, "minus_measured": {"volume": -1.45, "a": -0.172, "c": -1.257}, "volume_above_measured_percent": -14.8, "magnetic_order": "none"}, {"method": "revTPSS", "program": "VASP 6.6.1", "values": {"volume": 9.65, "a": 4.685, "c": 15.234}, "minus_measured": {"volume": -0.11, "a": -0.002, "c": -0.149}, "volume_above_measured_percent": -1.1, "magnetic_order": "antiferromagnetic"}, {"method": "r²SCAN", "program": "our DFT code", "values": {"volume": 9.65, "a": 4.679, "c": 15.269}, "minus_measured": {"volume": -0.11, "a": -0.008, "c": -0.114}, "volume_above_measured_percent": -1.1, "magnetic_order": "antiferromagnetic", "vCPU_hours": 5.3, "longest_run": "Our DFT code, r²SCAN relaxation (20 atoms, 256 k-points, spin-polarised, 8 steps): 3.9 min on 16 vCPUs (AMD EPYC)"}, {"method": "r²SCAN", "program": "VASP 6.6.1", "values": {"volume": 9.65, "a": 4.679, "c": 15.277}, "minus_measured": {"volume": -0.11, "a": -0.008, "c": -0.106}, "volume_above_measured_percent": -1.0, "magnetic_order": "antiferromagnetic"}, {"method": "r²SCAN+D3", "program": "our DFT code", "caution": "Some of these results are doubtful; see the notes after them.", "values": {"volume": 9.55, "a": 4.67, "c": 15.171}, "minus_measured": {"volume": -0.21, "a": -0.017, "c": -0.212}, "volume_above_measured_percent": -2.1, "magnetic_order": "antiferromagnetic", "vCPU_hours": 13, "longest_run": "Our DFT code, r²SCAN+D3 single point (20 atoms, 224 k-points, spin-polarised): 13 min on 16 vCPUs (Intel Xeon)"}, {"method": "r²SCAN+D4", "program": "our DFT code", "values": {"volume": 9.56, "a": 4.669, "c": 15.184}, "minus_measured": {"volume": -0.2, "a": -0.018, "c": -0.199}, "volume_above_measured_percent": -2.0, "magnetic_order": "antiferromagnetic", "vCPU_hours": 3.3, "longest_run": "Our DFT code, r²SCAN+D4 relaxation (20 atoms, 200 k-points, spin-polarised, 6 steps): 2.5 min on 16 vCPUs (AMD EPYC)"}, {"method": "r²SCAN+rVV10", "program": "our DFT code", "values": {"volume": 9.53, "a": 4.669, "c": 15.136}, "minus_measured": {"volume": -0.23, "a": -0.018, "c": -0.247}, "volume_above_measured_percent": -2.4, "magnetic_order": "antiferromagnetic", "vCPU_hours": 6.2, "longest_run": "Our DFT code, r²SCAN+rVV10 relaxation (20 atoms, 210 k-points, spin-polarised, 7 steps): 3.1 min on 16 vCPUs (Intel Xeon)"}], "functionals with a Hubbard U": [{"method": "PBE+U", "program": "our DFT code", "values": {"volume": 10.21}, "minus_measured": {"volume": 0.45}, "volume_above_measured_percent": 4.6, "magnetic_order": "antiferromagnetic", "vCPU_hours": 2.4, "longest_run": "Our DFT code, PBE+U relaxation (10 atoms, 96 k-points, spin-polarised, 17 steps): 2.4 min on 4 vCPUs (Intel Xeon)"}, {"method": "r²SCAN+U", "program": "our DFT code", "values": {"volume": 9.79}, "minus_measured": {"volume": 0.03}, "volume_above_measured_percent": 0.4, "magnetic_order": "antiferromagnetic", "vCPU_hours": 10, "longest_run": "Our DFT code, r²SCAN+U relaxation (20 atoms, 54 k-points, spin-polarised, 19 steps): 14 min on 16 vCPUs (AMD EPYC)"}, {"method": "r²SCAN+U, at 300 K with vibrations", "program": "Our DFT code; the learned potential PET-OMat", "structure_from": "r²SCAN+U", "calculation": "quasi-harmonic phonons", "magnetic_order_of_its_ground_state": "antiferromagnetic", "notes": ["Learned potentials only chose its wavevectors and screened its stability."], "values": {"volume": 9.94}, "details": {"volume": "and 9.79 without them"}, "minus_measured": {"volume": 0.18}, "vCPU_hours": 79, "longest_run": "Our DFT code, r²SCAN+U single point (40 atoms, 50 k-points, spin-polarised): 8.4 min on 16 vCPUs (Intel Xeon)"}], "hybrid functionals": [{"method": "B3LYP", "program": "our DFT code", "values": {"volume": 10.07, "a": 4.725, "c": 15.621}, "minus_measured": {"volume": 0.31, "a": 0.038, "c": 0.238}, "volume_above_measured_percent": 3.2, "magnetic_order": "antiferromagnetic", "vCPU_hours": 24, "longest_run": "Our DFT code, B3LYP relaxation (20 atoms, 32 k-points, spin-polarised, 7 steps): 30 min on 16 vCPUs (AMD EPYC)"}, {"method": "HSE06", "program": "our DFT code", "values": {"volume": 9.82, "a": 4.691, "c": 15.465}, "minus_measured": {"volume": 0.06, "a": 0.004, "c": 0.082}, "volume_above_measured_percent": 0.7, "magnetic_order": "antiferromagnetic", "vCPU_hours": 30, "longest_run": "Our DFT code, HSE06 relaxation (20 atoms, 32 k-points, spin-polarised, 5 steps): 35 min on 16 vCPUs (AMD EPYC)"}, {"method": "HSE06+D3", "program": "our DFT code", "caution": "Some of these results are doubtful; see the notes after them.", "values": {"volume": 9.6, "a": 4.67, "c": 15.253}, "minus_measured": {"volume": -0.16, "a": -0.017, "c": -0.13}, "volume_above_measured_percent": -1.5, "magnetic_order": "antiferromagnetic", "vCPU_hours": 22, "longest_run": "Our DFT code, HSE06+D3 relaxation (20 atoms, 32 k-points, spin-polarised, 6 steps): 22 min on 16 vCPUs (AMD EPYC)"}, {"method": "HSEsol", "program": "our DFT code", "values": {"volume": 9.47, "a": 4.651, "c": 15.164}, "minus_measured": {"volume": -0.29, "a": -0.036, "c": -0.219}, "volume_above_measured_percent": -2.9, "magnetic_order": "antiferromagnetic", "vCPU_hours": 28, "longest_run": "Our DFT code, HSEsol relaxation (20 atoms, 32 k-points, spin-polarised, 6 steps): 40 min on 16 vCPUs (AMD EPYC)"}, {"method": "PBE0", "program": "our DFT code", "values": {"volume": 9.81, "a": 4.69, "c": 15.447}, "minus_measured": {"volume": 0.05, "a": 0.003, "c": 0.064}, "volume_above_measured_percent": 0.6, "magnetic_order": "antiferromagnetic", "vCPU_hours": 34, "longest_run": "Our DFT code, PBE0 relaxation (20 atoms, 32 k-points, spin-polarised, 6 steps): 53 min on 16 vCPUs (AMD EPYC)"}, {"method": "r²SCAN0", "program": "our DFT code", "values": {"volume": 9.62, "a": 4.667, "c": 15.294}, "minus_measured": {"volume": -0.14, "a": -0.02, "c": -0.089}, "volume_above_measured_percent": -1.4, "magnetic_order": "antiferromagnetic", "vCPU_hours": 25, "longest_run": "Our DFT code, r²SCAN0 relaxation (20 atoms, 32 k-points, spin-polarised, 9 steps): 34 min on 16 vCPUs (AMD EPYC)"}, {"method": "r²SCANh", "program": "our DFT code", "values": {"volume": 9.64, "a": 4.675, "c": 15.28}, "minus_measured": {"volume": -0.12, "a": -0.012, "c": -0.103}, "volume_above_measured_percent": -1.2, "magnetic_order": "antiferromagnetic", "vCPU_hours": 18, "longest_run": "Our DFT code, r²SCANh relaxation (20 atoms, 32 k-points, spin-polarised, 6 steps): 15 min on 16 vCPUs (AMD EPYC)"}]}, "without_a_value": [{"methods": ["r²SCAN in ABINIT"], "why": "It gave no result. The electrons did not reach self-consistency."}, {"methods": ["SCAN in VASP"], "why": "Our set-up doesn't run it."}, {"methods": ["r²SCAN-L in VASP"], "why": "Our set-up doesn't run it."}, {"methods": ["OFR2 in VASP"], "why": "Our set-up doesn't run it."}, {"methods": ["AFQMC on the volume"], "why": "Our set-up doesn't run it: As it's set up here, AFQMC walks closed shells at one k-point, so it takes only an insulator without moments, and this crystal isn't one."}], "notes_on_the_results": {"notes_on_several_methods": [{"methods": ["PBEsol, at 300 K with vibrations, on the crystal relaxed again in that", "PBE+U", "r²SCAN+U", "r²SCAN+U, at 300 K with vibrations"], "note": "Its relaxed structure has space group C2/c."}, {"methods": ["PBE+D3", "revPBE+D3", "r²SCAN+D3", "HSE06+D3"], "note": "D3's coefficients change steeply with this crystal's size, which may have given it a false cell, energy, modulus or magnetic order."}]}}